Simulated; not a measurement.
{"formula": "SrMg3SiN4", "space_group": "I4_1/a", "property": "cell", "units": {"volume": "Å³ per atom", "a": "Å", "c": "Å"}, "notes": ["The measured volume is a single paper's, mostly at room temperature, and other papers' can differ from it by 1 or 2%.", "A calculated cell leaves out zero-point and thermal expansion, unless its method names them.", "The starting structure is a measured one from the Crystallography Open Database, with 72 atoms in the primitive cell.", "A method without structure_from relaxed the crystal itself. Its time sums all of its runs on this crystal, with any search of magnetic orders. A method with structure_from starts from that ground state, whose runs its time leaves out, and so does one with relaxed_again_from, which then relaxes the crystal by its own method. Runs on elements and free atoms, which many crystals share, are mostly left out too. Machines differ, so like runs' times can differ severalfold. K-points are counted before symmetry."], "measured": [{"quantity": "volume", "value": 12.4, "conditions": "at an unlisted temperature", "source": "Schmiechen et al., Chemistry of Materials, 2014; COD 4001936"}, {"quantity": "a", "value": 11.495, "conditions": "at an unlisted temperature", "source": "Schmiechen et al., Chemistry of Materials, 2014; COD 4001936"}, {"quantity": "c", "value": 13.512, "conditions": "at an unlisted temperature", "source": "Schmiechen et al., Chemistry of Materials, 2014; COD 4001936"}], "calculated": {"the local density approximation": [{"method": "LDA", "program": "our DFT code", "values": {"volume": 12.07, "a": 11.388, "c": 13.402}, "minus_measured": {"volume": -0.33, "a": -0.107, "c": -0.11}, "volume_above_measured_percent": -2.6, "vCPU_hours": 0.66, "longest_run": "Our DFT code, LDA single point (72 atoms, 4×4×4 k-mesh): 33 s on 16 vCPUs (Intel Xeon)"}], "GGAs": [{"method": "AM05", "program": "VASP 6.6.1", "values": {"volume": 12.51, "a": 11.525, "c": 13.558}, "minus_measured": {"volume": 0.11, "a": 0.03, "c": 0.046}, "volume_above_measured_percent": 0.9}, {"method": "BLYP", "program": "our DFT code", "values": {"volume": 13.03, "a": 11.71, "c": 13.682}, "minus_measured": {"volume": 0.63, "a": 0.215, "c": 0.17}, "volume_above_measured_percent": 5.1, "vCPU_hours": 0.62, "longest_run": "Our DFT code, BLYP relaxation (72 atoms, 16 k-points, 7 steps): 31 s on 16 vCPUs (Intel Xeon)"}, {"method": "PBE", "program": "VASP 6.6.1", "values": {"volume": 12.79, "a": 11.619, "c": 13.639}, "minus_measured": {"volume": 0.39, "a": 0.124, "c": 0.127}, "volume_above_measured_percent": 3.1}, {"method": "PBE", "program": "our DFT code", "values": {"volume": 12.78, "a": 11.617, "c": 13.635}, "minus_measured": {"volume": 0.38, "a": 0.122, "c": 0.123}, "volume_above_measured_percent": 3.1, "vCPU_hours": 0.62, "longest_run": "Our DFT code, PBE relaxation (72 atoms, 16 k-points, 7 steps): 37 s on 16 vCPUs (AMD EPYC)"}, {"method": "PBEsol", "program": "our DFT code", "values": {"volume": 12.46, "a": 11.51, "c": 13.542}, "minus_measured": {"volume": 0.06, "a": 0.015, "c": 0.03}, "volume_above_measured_percent": 0.5, "vCPU_hours": 0.51, "longest_run": "Our DFT code, PBEsol single point with band energies (72 atoms, 16 k-points, bands at 14 k-points): 24 s on 16 vCPUs (Intel Xeon)"}, {"method": "PBEsol", "program": "VASP 6.6.1", "values": {"volume": 12.47, "a": 11.516, "c": 13.544}, "minus_measured": {"volume": 0.07, "a": 0.021, "c": 0.032}, "volume_above_measured_percent": 0.6}, {"method": "revPBE", "program": "our DFT code", "values": {"volume": 13.04, "a": 11.696, "c": 13.727}, "minus_measured": {"volume": 0.64, "a": 0.201, "c": 0.215}, "volume_above_measured_percent": 5.2, "vCPU_hours": 0.64, "longest_run": "Our DFT code, revPBE single point (72 atoms, 4×4×4 k-mesh): 35 s on 16 vCPUs (Intel Xeon)"}, {"method": "RPBE", "program": "our DFT code", "values": {"volume": 13.12, "a": 11.722, "c": 13.752}, "minus_measured": {"volume": 0.72, "a": 0.227, "c": 0.24}, "volume_above_measured_percent": 5.8, "vCPU_hours": 0.56, "longest_run": "Our DFT code, RPBE single point with band energies (72 atoms, 16 k-points, bands at 14 k-points): 35 s on 16 vCPUs (AMD EPYC)"}], "GGAs with dispersion forces": [{"method": "BEEF-vdW", "program": "VASP 6.6.1", "values": {"volume": 12.86, "a": 11.645, "c": 13.653}, "minus_measured": {"volume": 0.46, "a": 0.15, "c": 0.141}, "volume_above_measured_percent": 3.7}, {"method": "optB86b-vdW", "program": "VASP 6.6.1", "values": {"volume": 12.58, "a": 11.555, "c": 13.564}, "minus_measured": {"volume": 0.18, "a": 0.06, "c": 0.052}, "volume_above_measured_percent": 1.4}, {"method": "optB88-vdW", "program": "VASP 6.6.1", "values": {"volume": 12.63, "a": 11.577, "c": 13.566}, "minus_measured": {"volume": 0.23, "a": 0.082, "c": 0.054}, "volume_above_measured_percent": 1.8}, {"method": "PBE+D3", "program": "our DFT code", "values": {"volume": 12.38, "a": 11.483, "c": 13.518}, "minus_measured": {"volume": -0.02, "a": -0.012, "c": 0.006}, "volume_above_measured_percent": -0.2, "vCPU_hours": 0.5, "longest_run": "Our DFT code, PBE+D3 single point (72 atoms, 16 k-points, spin-polarised): 20 s on 16 vCPUs (AMD EPYC)"}, {"method": "rev-vdW-DF2", "program": "VASP 6.6.1", "values": {"volume": 12.6, "a": 11.564, "c": 13.564}, "minus_measured": {"volume": 0.2, "a": 0.069, "c": 0.052}, "volume_above_measured_percent": 1.6}, {"method": "revPBE+D3", "program": "our DFT code", "values": {"volume": 12.26, "a": 11.437, "c": 13.498}, "minus_measured": {"volume": -0.14, "a": -0.058, "c": -0.014}, "volume_above_measured_percent": -1.1, "vCPU_hours": 0.62, "longest_run": "Our DFT code, revPBE+D3 single point (72 atoms, 4×4×4 k-mesh): 34 s on 16 vCPUs (Intel Xeon)"}, {"method": "rVV10", "program": "VASP 6.6.1", "values": {"volume": 12.84, "a": 11.646, "c": 13.629}, "minus_measured": {"volume": 0.44, "a": 0.151, "c": 0.117}, "volume_above_measured_percent": 3.5}, {"method": "vdW-DF-cx", "program": "VASP 6.6.1", "values": {"volume": 12.56, "a": 11.546, "c": 13.565}, "minus_measured": {"volume": 0.16, "a": 0.051, "c": 0.053}, "volume_above_measured_percent": 1.3}, {"method": "vdW-DF2", "program": "VASP 6.6.1", "values": {"volume": 13.14, "a": 11.757, "c": 13.694}, "minus_measured": {"volume": 0.74, "a": 0.262, "c": 0.182}, "volume_above_measured_percent": 6.0}, {"method": "vdW-DF3-opt2", "program": "VASP 6.6.1", "values": {"volume": 12.53, "a": 11.545, "c": 13.541}, "minus_measured": {"volume": 0.13, "a": 0.05, "c": 0.029}, "volume_above_measured_percent": 1.1}], "meta-GGAs": [{"method": "LAK", "program": "VASP 6.6.1", "values": {"volume": 12.55, "a": 11.552, "c": 13.538}, "minus_measured": {"volume": 0.15, "a": 0.057, "c": 0.026}, "volume_above_measured_percent": 1.2}, {"method": "MS2", "program": "VASP 6.6.1", "values": {"volume": 12.42, "a": 11.503, "c": 13.516}, "minus_measured": {"volume": 0.02, "a": 0.008, "c": 0.004}, "volume_above_measured_percent": 0.2}, {"method": "revTPSS", "program": "VASP 6.6.1", "values": {"volume": 12.61, "a": 11.556, "c": 13.602}, "minus_measured": {"volume": 0.21, "a": 0.061, "c": 0.09}, "volume_above_measured_percent": 1.7}, {"method": "r²SCAN", "program": "our DFT code", "values": {"volume": 12.48, "a": 11.519, "c": 13.543}, "minus_measured": {"volume": 0.08, "a": 0.024, "c": 0.031}, "volume_above_measured_percent": 0.6, "vCPU_hours": 0.53, "H100_GPU_hours": 0.0011, "longest_run": "Our DFT code, r²SCAN single point (72 atoms, 16 k-points, spin-polarised): 64 s on 4 vCPUs (Intel Xeon 6975P-C)"}, {"method": "r²SCAN", "program": "VASP 6.6.1", "values": {"volume": 12.45, "a": 11.51, "c": 13.532}, "minus_measured": {"volume": 0.05, "a": 0.015, "c": 0.02}, "volume_above_measured_percent": 0.4}, {"method": "r²SCAN", "program": "ABINIT 10.8.3", "values": {"volume": 12.56, "a": 11.543, "c": 13.571}, "minus_measured": {"volume": 0.16, "a": 0.048, "c": 0.059}, "volume_above_measured_percent": 1.3}, {"method": "r²SCAN+D3", "program": "our DFT code", "values": {"volume": 12.3, "a": 11.459, "c": 13.488}, "minus_measured": {"volume": -0.1, "a": -0.036, "c": -0.024}, "volume_above_measured_percent": -0.8, "vCPU_hours": 0.57, "longest_run": "Our DFT code, r²SCAN+D3 single point (72 atoms, 4×4×4 k-mesh): 27 s on 16 vCPUs (Intel Xeon)"}, {"method": "r²SCAN+D4", "program": "our DFT code", "values": {"volume": 12.37, "a": 11.485, "c": 13.51}, "minus_measured": {"volume": -0.03, "a": -0.01, "c": -0.002}, "volume_above_measured_percent": -0.2, "vCPU_hours": 0.69, "longest_run": "Our DFT code, r²SCAN+D4 single point (72 atoms, 4×4×4 k-mesh): 37 s on 16 vCPUs (Intel Xeon)"}, {"method": "r²SCAN+rVV10", "program": "our DFT code", "values": {"volume": 12.4, "a": 11.493, "c": 13.519}, "minus_measured": {"volume": 0.0, "a": -0.002, "c": 0.007}, "volume_above_measured_percent": 0.0, "vCPU_hours": 0.86, "longest_run": "Our DFT code, r²SCAN+rVV10 relaxation (72 atoms, 16 k-points, 5 steps): 37 s on 16 vCPUs (AMD EPYC)"}, {"method": "SCAN", "program": "VASP 6.6.1", "values": {"volume": 12.37, "a": 11.49, "c": 13.496}, "minus_measured": {"volume": -0.03, "a": -0.005, "c": -0.016}, "volume_above_measured_percent": -0.2}], "hybrid functionals": [{"method": "B3LYP", "program": "our DFT code", "values": {"volume": 12.65, "a": 11.592, "c": 13.561}, "minus_measured": {"volume": 0.25, "a": 0.097, "c": 0.049}, "volume_above_measured_percent": 2.1, "vCPU_hours": 1.6, "H100_GPU_hours": 0.0011, "longest_run": "Our DFT code, B3LYP relaxation (72 atoms, 4 k-points, 5 steps): 95 s on 16 vCPUs (AMD EPYC)"}, {"method": "HSE06", "program": "our DFT code", "values": {"volume": 12.43, "a": 11.504, "c": 13.521}, "minus_measured": {"volume": 0.03, "a": 0.009, "c": 0.009}, "volume_above_measured_percent": 0.2, "vCPU_hours": 1.3, "H100_GPU_hours": 0.0011, "longest_run": "Our DFT code, HSE06 relaxation (72 atoms, 4 k-points, 4 steps): 70 s on 16 vCPUs (AMD EPYC)"}, {"method": "HSE06", "program": "VASP 6.6.1", "values": {"volume": 12.4, "a": 11.492, "c": 13.516}, "minus_measured": {"volume": 0.0, "a": -0.003, "c": 0.004}, "volume_above_measured_percent": 0.0}, {"method": "HSE06+D3", "program": "our DFT code", "values": {"volume": 11.97, "a": 11.351, "c": 13.384}, "minus_measured": {"volume": -0.43, "a": -0.144, "c": -0.128}, "volume_above_measured_percent": -3.4, "vCPU_hours": 2.1, "longest_run": "Our DFT code, HSE06+D3 relaxation (72 atoms, 4 k-points, 7 steps): 2.2 min on 16 vCPUs (Intel Xeon)"}, {"method": "HSEsol", "program": "our DFT code", "values": {"volume": 12.22, "a": 11.438, "c": 13.452}, "minus_measured": {"volume": -0.18, "a": -0.057, "c": -0.06}, "volume_above_measured_percent": -1.4, "vCPU_hours": 5.0, "H100_GPU_hours": 0.0011, "longest_run": "Our DFT code, HSEsol relaxation (72 atoms, 4 k-points, 6 steps): 12 min on 16 vCPUs (AMD EPYC)"}, {"method": "PBE0", "program": "our DFT code", "values": {"volume": 12.42, "a": 11.504, "c": 13.517}, "minus_measured": {"volume": 0.02, "a": 0.009, "c": 0.005}, "volume_above_measured_percent": 0.2, "vCPU_hours": 3.5, "H100_GPU_hours": 0.0011, "longest_run": "Our DFT code, PBE0 single point with band energies (72 atoms, 2×2×2 k-mesh, bands at 2 k-points): 3.9 min on 32 vCPUs (Intel Xeon)"}, {"method": "r²SCAN0", "program": "our DFT code", "values": {"volume": 12.29, "a": 11.461, "c": 13.469}, "minus_measured": {"volume": -0.11, "a": -0.034, "c": -0.043}, "volume_above_measured_percent": -0.9, "vCPU_hours": 1.8, "H100_GPU_hours": 0.0011, "longest_run": "Our DFT code, r²SCAN0 relaxation (72 atoms, 4 k-points, 5 steps): 2.4 min on 16 vCPUs (AMD EPYC)"}, {"method": "r²SCANh", "program": "our DFT code", "values": {"volume": 12.4, "a": 11.494, "c": 13.513}, "minus_measured": {"volume": 0.0, "a": -0.001, "c": 0.001}, "volume_above_measured_percent": 0.0, "vCPU_hours": 1.4, "H100_GPU_hours": 0.002, "longest_run": "Our DFT code, r²SCANh relaxation (72 atoms, 4 k-points, 5 steps): 1.7 min on 16 vCPUs (AMD EPYC)"}]}, "without_a_value": [{"methods": ["r²SCAN-L in VASP", "OFR2 in VASP"], "why": "It gave no result. The electrons did not reach self-consistency."}]}